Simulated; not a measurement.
{"formula": "Ni", "space_group": "Fm-3m", "property": "cell", "units": {"volume": "Å³ per atom", "a": "Å"}, "notes": ["The measured volume is a single paper's, mostly at room temperature, and other papers' can differ from it by 1 or 2%.", "A calculated cell leaves out zero-point and thermal expansion, unless its method names them.", "The starting structure is a measured one from the Crystallography Open Database, with 1 atom in the primitive cell.", "Each ground state has the lowest of a few collinear magnetic orders, which needn't be the real crystal's.", "A method without structure_from relaxed the crystal itself. Its time sums all of its runs on this crystal, with any search of magnetic orders. A method with structure_from starts from that ground state, whose runs its time leaves out, and so does one with relaxed_again_from, which then relaxes the crystal by its own method. Runs on elements and free atoms, which many crystals share, are mostly left out too. Machines differ, so like runs' times can differ severalfold. K-points are counted before symmetry."], "measured": [{"quantity": "volume", "value": 10.94, "conditions": "at 293 K", "source": "Suh et al., Journal of Materials Science, 1988; COD 9013024"}, {"quantity": "a", "value": 3.524, "conditions": "at 293 K", "source": "Suh et al., Journal of Materials Science, 1988; COD 9013024"}], "calculated": {"the local density approximation": [{"method": "LDA", "program": "our DFT code", "values": {"volume": 10.03, "a": 3.424}, "minus_measured": {"volume": -0.91, "a": -0.1}, "volume_above_measured_percent": -8.3, "magnetic_order": "ferromagnetic", "vCPU_hours": 0.12, "longest_run": "Our DFT code, LDA single point (4 atoms, 1,728 k-points, spin-polarised, light settings): 26 s on 4 vCPUs (AMD EPYC)"}], "GGAs": [{"method": "AM05", "program": "VASP 6.6.1", "values": {"volume": 10.36, "a": 3.461}, "minus_measured": {"volume": -0.58, "a": -0.063}, "volume_above_measured_percent": -5.3, "magnetic_order": "ferromagnetic"}, {"method": "BLYP", "program": "our DFT code", "values": {"volume": 11.44, "a": 3.577}, "minus_measured": {"volume": 0.5, "a": 0.053}, "volume_above_measured_percent": 4.6, "magnetic_order": "ferromagnetic", "vCPU_hours": 0.26, "longest_run": "Our DFT code, BLYP single point (4 atoms, 1,728 k-points, spin-polarised, light settings): 27 s on 16 vCPUs (AMD EPYC)"}, {"method": "PBE", "program": "our DFT code", "values": {"volume": 10.89, "a": 3.518}, "minus_measured": {"volume": -0.05, "a": -0.006}, "volume_above_measured_percent": -0.5, "magnetic_order": "ferromagnetic", "vCPU_hours": 0.19, "longest_run": "Our DFT code, PBE single point (4 atoms, 1,728 k-points, spin-polarised, light settings): 25 s on 4 vCPUs (Intel Xeon)"}, {"method": "PBEsol", "program": "our DFT code", "values": {"volume": 10.38, "a": 3.463}, "minus_measured": {"volume": -0.56, "a": -0.061}, "volume_above_measured_percent": -5.1, "magnetic_order": "ferromagnetic", "vCPU_hours": 0.13, "longest_run": "Our DFT code, PBEsol single point (4 atoms, 1,728 k-points, spin-polarised, light settings): 13 s on 16 vCPUs (AMD EPYC)"}, {"method": "revPBE", "program": "our DFT code", "values": {"volume": 11.12, "a": 3.543}, "minus_measured": {"volume": 0.18, "a": 0.019}, "volume_above_measured_percent": 1.6, "magnetic_order": "ferromagnetic", "vCPU_hours": 0.2, "longest_run": "Our DFT code, revPBE single point (4 atoms, 1,728 k-points, spin-polarised, light settings): 14 s on 16 vCPUs (AMD EPYC)"}, {"method": "RPBE", "program": "our DFT code", "values": {"volume": 11.21, "a": 3.553}, "minus_measured": {"volume": 0.27, "a": 0.029}, "volume_above_measured_percent": 2.5, "magnetic_order": "ferromagnetic", "vCPU_hours": 0.23, "longest_run": "Our DFT code, RPBE relaxation (1 atom, 20×20×20 k-mesh, spin-polarised, 5 steps): 17 s on 4 vCPUs (Intel Xeon)"}, {"method": "PBEsol, at 300 K with vibrations, on the crystal relaxed again in that", "program": "Our DFT code; the learned potential PET-OMat", "relaxed_again_from": "r²SCAN", "calculation": "quasi-harmonic phonons", "magnetic_order_of_its_ground_state": "ferromagnetic", "notes": ["Learned potentials only chose its wavevectors and screened its stability."], "values": {"volume": 10.5}, "details": {"volume": "and 10.38 without them"}, "minus_measured": {"volume": -0.44}, "vCPU_hours": 1.3, "longest_run": "Our DFT code, PBEsol single point (6 atoms, 504 k-points, spin-polarised): 3.6 min on 4 vCPUs (Intel Xeon)"}], "GGAs with dispersion forces": [{"method": "BEEF-vdW", "program": "VASP 6.6.1", "values": {"volume": 11.15, "a": 3.546}, "minus_measured": {"volume": 0.21, "a": 0.022}, "volume_above_measured_percent": 1.9, "magnetic_order": "ferromagnetic"}, {"method": "optB86b-vdW", "program": "VASP 6.6.1", "values": {"volume": 10.63, "a": 3.49}, "minus_measured": {"volume": -0.31, "a": -0.034}, "volume_above_measured_percent": -2.9, "magnetic_order": "ferromagnetic"}, {"method": "optB88-vdW", "program": "VASP 6.6.1", "values": {"volume": 10.83, "a": 3.512}, "minus_measured": {"volume": -0.11, "a": -0.012}, "volume_above_measured_percent": -1.0, "magnetic_order": "ferromagnetic"}, {"method": "PBE+D3", "program": "our DFT code", "values": {"volume": 10.52, "a": 3.478}, "minus_measured": {"volume": -0.42, "a": -0.046}, "volume_above_measured_percent": -3.9, "magnetic_order": "ferromagnetic", "vCPU_hours": 0.17, "longest_run": "Our DFT code, PBE+D3 single point (4 atoms, 1,728 k-points, spin-polarised, light settings): 14 s on 4 vCPUs (AMD EPYC)"}, {"method": "rev-vdW-DF2", "program": "VASP 6.6.1", "values": {"volume": 10.66, "a": 3.494}, "minus_measured": {"volume": -0.28, "a": -0.03}, "volume_above_measured_percent": -2.6, "magnetic_order": "ferromagnetic"}, {"method": "revPBE+D3", "program": "our DFT code", "values": {"volume": 10.38, "a": 3.463}, "minus_measured": {"volume": -0.56, "a": -0.061}, "volume_above_measured_percent": -5.1, "magnetic_order": "ferromagnetic", "vCPU_hours": 0.19, "longest_run": "Our DFT code, revPBE+D3 single point (4 atoms, 1,372 k-points, spin-polarised, light settings): 18 s on 4 vCPUs (Intel Xeon)"}, {"method": "rVV10", "program": "VASP 6.6.1", "values": {"volume": 11.06, "a": 3.536}, "minus_measured": {"volume": 0.12, "a": 0.012}, "volume_above_measured_percent": 1.1, "magnetic_order": "ferromagnetic"}, {"method": "vdW-DF-cx", "program": "VASP 6.6.1", "values": {"volume": 10.47, "a": 3.473}, "minus_measured": {"volume": -0.47, "a": -0.051}, "volume_above_measured_percent": -4.3, "magnetic_order": "ferromagnetic"}, {"method": "vdW-DF2", "program": "VASP 6.6.1", "values": {"volume": 11.8, "a": 3.614}, "minus_measured": {"volume": 0.86, "a": 0.09}, "volume_above_measured_percent": 7.9, "magnetic_order": "ferromagnetic"}, {"method": "vdW-DF3-opt2", "program": "VASP 6.6.1", "values": {"volume": 10.64, "a": 3.491}, "minus_measured": {"volume": -0.3, "a": -0.033}, "volume_above_measured_percent": -2.8, "magnetic_order": "ferromagnetic"}], "meta-GGAs": [{"method": "LAK", "program": "VASP 6.6.1", "values": {"volume": 11.21, "a": 3.553}, "minus_measured": {"volume": 0.27, "a": 0.029}, "volume_above_measured_percent": 2.5, "magnetic_order": "ferromagnetic"}, {"method": "MS2", "program": "VASP 6.6.1", "notes": ["In our tests on magnetic metals, MS2's runs in VASP on one structure settled in states up to 0.17 eV per atom apart."], "values": {"volume": 10.45, "a": 3.471}, "minus_measured": {"volume": -0.49, "a": -0.053}, "volume_above_measured_percent": -4.4, "magnetic_order": "ferromagnetic"}, {"method": "OFR2", "program": "VASP 6.6.1", "values": {"volume": 10.41, "a": 3.466}, "minus_measured": {"volume": -0.53, "a": -0.058}, "volume_above_measured_percent": -4.9, "magnetic_order": "ferromagnetic"}, {"method": "revTPSS", "program": "VASP 6.6.1", "values": {"volume": 10.34, "a": 3.458}, "minus_measured": {"volume": -0.6, "a": -0.066}, "volume_above_measured_percent": -5.5, "magnetic_order": "ferromagnetic"}, {"method": "r²SCAN", "program": "our DFT code", "values": {"volume": 10.52, "a": 3.478}, "minus_measured": {"volume": -0.42, "a": -0.046}, "volume_above_measured_percent": -3.8, "magnetic_order": "ferromagnetic", "vCPU_hours": 0.26, "longest_run": "Our DFT code, r²SCAN relaxation (2 atoms, 10,976 k-points, spin-polarised, 5 steps): 27 s on 16 vCPUs (Intel Xeon)"}, {"method": "r²SCAN", "program": "VASP 6.6.1", "values": {"volume": 10.51, "a": 3.477}, "minus_measured": {"volume": -0.43, "a": -0.047}, "volume_above_measured_percent": -4.0, "magnetic_order": "ferromagnetic"}, {"method": "r²SCAN+D3", "program": "our DFT code", "values": {"volume": 10.36, "a": 3.46}, "minus_measured": {"volume": -0.58, "a": -0.064}, "volume_above_measured_percent": -5.3, "magnetic_order": "ferromagnetic", "vCPU_hours": 0.19, "longest_run": "Our DFT code, r²SCAN+D3 relaxation (2 atoms, 4,000 k-points, spin-polarised, 5 steps): 21 s on 4 vCPUs (AMD EPYC)"}, {"method": "r²SCAN+D4", "program": "our DFT code", "values": {"volume": 10.42, "a": 3.468}, "minus_measured": {"volume": -0.52, "a": -0.056}, "volume_above_measured_percent": -4.7, "magnetic_order": "ferromagnetic", "vCPU_hours": 0.17, "longest_run": "Our DFT code, r²SCAN+D4 relaxation (2 atoms, 4,000 k-points, spin-polarised, 5 steps): 21 s on 4 vCPUs (AMD EPYC)"}, {"method": "r²SCAN+rVV10", "program": "our DFT code", "values": {"volume": 10.41, "a": 3.466}, "minus_measured": {"volume": -0.53, "a": -0.058}, "volume_above_measured_percent": -4.9, "magnetic_order": "ferromagnetic", "vCPU_hours": 0.25, "longest_run": "Our DFT code, r²SCAN+rVV10 relaxation (1 atom, 20×20×20 k-mesh, spin-polarised, 5 steps): 32 s on 4 vCPUs (Intel Xeon)"}, {"method": "r²SCAN, at 300 K with vibrations", "program": "Our DFT code; the learned potential PET-OMat", "structure_from": "r²SCAN", "calculation": "quasi-harmonic phonons", "magnetic_order_of_its_ground_state": "ferromagnetic", "notes": ["Learned potentials only chose its wavevectors and screened its stability."], "values": {"volume": 10.64}, "details": {"volume": "and 10.52 without them"}, "minus_measured": {"volume": -0.3}, "vCPU_hours": 2.3, "longest_run": "Our DFT code, r²SCAN single point (6 atoms, 440 k-points, spin-polarised): 68 s on 16 vCPUs (Intel Xeon)"}], "hybrid functionals": [{"method": "B3LYP", "program": "our DFT code", "values": {"volume": 11.17, "a": 3.548}, "minus_measured": {"volume": 0.23, "a": 0.024}, "volume_above_measured_percent": 2.1, "magnetic_order": "ferromagnetic", "vCPU_hours": 10, "longest_run": "Our DFT code, B3LYP relaxation (2 atoms, 2,048 k-points, spin-polarised, 9 steps): 17 min on 16 vCPUs (AMD EPYC)"}, {"method": "HSE06", "program": "our DFT code", "values": {"volume": 10.81, "a": 3.51}, "minus_measured": {"volume": -0.13, "a": -0.014}, "volume_above_measured_percent": -1.2, "magnetic_order": "ferromagnetic", "vCPU_hours": 7.9, "longest_run": "Our DFT code, HSE06 relaxation (2 atoms, 2,048 k-points, spin-polarised, 8 steps): 13 min on 16 vCPUs (AMD EPYC)"}, {"method": "HSE06+D3", "program": "our DFT code", "values": {"volume": 10.29, "a": 3.453}, "minus_measured": {"volume": -0.65, "a": -0.071}, "volume_above_measured_percent": -5.9, "magnetic_order": "ferromagnetic", "vCPU_hours": 8.0, "longest_run": "Our DFT code, HSE06+D3 relaxation (2 atoms, 2,048 k-points, spin-polarised, 8 steps): 18 min on 16 vCPUs (AMD EPYC)"}, {"method": "HSEsol", "program": "our DFT code", "values": {"volume": 10.36, "a": 3.461}, "minus_measured": {"volume": -0.58, "a": -0.063}, "volume_above_measured_percent": -5.3, "magnetic_order": "ferromagnetic", "vCPU_hours": 6.1, "longest_run": "Our DFT code, HSEsol relaxation (2 atoms, 2,048 k-points, spin-polarised, 7 steps): 10 min on 16 vCPUs (AMD EPYC)"}, {"method": "PBE0", "program": "our DFT code", "values": {"volume": 10.8, "a": 3.509}, "minus_measured": {"volume": -0.14, "a": -0.015}, "volume_above_measured_percent": -1.3, "magnetic_order": "ferromagnetic", "vCPU_hours": 8.9, "longest_run": "Our DFT code, PBE0 relaxation (2 atoms, 2,048 k-points, spin-polarised, 8 steps): 14 min on 16 vCPUs (AMD EPYC)"}, {"method": "r²SCAN0", "program": "our DFT code", "values": {"volume": 11.98, "a": 3.632}, "minus_measured": {"volume": 1.04, "a": 0.108}, "volume_above_measured_percent": 9.5, "magnetic_order": "antiferromagnetic", "vCPU_hours": 13, "longest_run": "Our DFT code, r²SCAN0 relaxation (2 atoms, 2,048 k-points, spin-polarised, 11 steps): 26 min on 16 vCPUs (AMD EPYC)"}, {"method": "r²SCANh", "program": "our DFT code", "values": {"volume": 10.52, "a": 3.478}, "minus_measured": {"volume": -0.42, "a": -0.046}, "volume_above_measured_percent": -3.9, "magnetic_order": "ferromagnetic", "vCPU_hours": 5.8, "longest_run": "Our DFT code, r²SCANh relaxation (2 atoms, 2,048 k-points, spin-polarised, 5 steps): 9.3 min on 16 vCPUs (Intel Xeon)"}]}, "without_a_value": [{"methods": ["PBE+U in our DFT code"], "why": "Our set-up doesn't run it: PBE+U's Hubbard U and elements' energies were fitted to oxides, and don't hold in an alloy."}, {"methods": ["SCAN in VASP"], "why": "Our set-up doesn't run it."}, {"methods": ["AFQMC on the volume, on r²SCAN in our DFT code"], "why": "Our set-up doesn't run it: As it's set up here, AFQMC walks closed shells at one k-point, so it takes only an insulator without moments, and this crystal isn't one."}]}